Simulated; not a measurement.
{"formula": "Na2O", "space_group": "Fm-3m", "property": "formation and cohesive energy", "units": {"formation energy": "eV per atom", "cohesive energy": "eV per atom"}, "notes": ["A measured enthalpy of formation is usually for about 298 K, and from the elements in their standard states. It includes zero-point motion and the heat that the compound and its elements take up from 0 K, which a calculated formation energy leaves out.", "The measured volume is a single paper's, mostly at room temperature, and other papers' can differ from it by 1 or 2%.", "The starting structure is a measured one from the Crystallography Open Database, with 3 atoms in the primitive cell.", "A method without structure_from relaxed the crystal itself. Its time sums all of its runs on this crystal, with any search of magnetic orders. A method with structure_from starts from that ground state, whose runs its time leaves out, and so does one with relaxed_again_from, which then relaxes the crystal by its own method. Runs on elements and free atoms, which many crystals share, are mostly left out too. Machines differ, so like runs' times can differ severalfold. K-points are counted before symmetry."], "measured": [{"quantity": "enthalpy of formation", "value": -1.433, "conditions": "taken here to be of the form with space group Fm-3m", "source": "quoted by Smith et al., The Journal of Chemical Thermodynamics, 2017"}, {"quantity": "cohesive energy", "value": 3.04, "conditions": "as an enthalpy, which we made from the first enthalpy of formation above and the elements' measured enthalpies of atomisation at 298 K", "source": "for the elements, Cox et al., CODATA Key Values for Thermodynamics, 1989", "remark": "Vibrations, and the free atoms' spin–orbit coupling, usually put such a value below the cohesive energy that is calculated without them, most of all with light or with heavy elements."}], "calculated": {"learned potentials": [{"method": "MACE-MPA-0 (a learned potential that was trained on PBE), at its own relaxed structure and not DFT's", "program": "UPET 0.3.1; MACE 0.3.16; ASE 3.30", "values": {"formation energy": -1.186}, "minus_measured": {"formation energy": 0.247}, "vCPU_hours": 0.34, "longest_run": "The learned potentials MACE-MPA-0, PET-MAD, PET-OMat and PET-OMATPES, relaxation in each (8 atoms): 48 s on 4 vCPUs (AMD EPYC)", "time_is_shared_with": ["PET-MAD", "PET-OMATPES", "PET-OMat"]}, {"method": "PET-MAD (a learned potential that was trained on r²SCAN), at its own relaxed structure and not DFT's", "program": "UPET 0.3.1; MACE 0.3.16; ASE 3.30", "values": {"formation energy": -1.362}, "minus_measured": {"formation energy": 0.071}, "vCPU_hours": 0.34, "longest_run": "The learned potentials MACE-MPA-0, PET-MAD, PET-OMat and PET-OMATPES, relaxation in each (8 atoms): 48 s on 4 vCPUs (AMD EPYC)", "time_is_shared_with": ["PET-OMATPES", "PET-OMat", "MACE-MPA-0"]}, {"method": "PET-OMat (a learned potential that was trained on PBE), at its own relaxed structure and not DFT's", "program": "UPET 0.3.1; MACE 0.3.16; ASE 3.30", "values": {"formation energy": -1.215}, "minus_measured": {"formation energy": 0.218}, "vCPU_hours": 0.34, "longest_run": "The learned potentials MACE-MPA-0, PET-MAD, PET-OMat and PET-OMATPES, relaxation in each (8 atoms): 48 s on 4 vCPUs (AMD EPYC)", "time_is_shared_with": ["PET-MAD", "PET-OMATPES", "MACE-MPA-0"]}, {"method": "PET-OMATPES (a learned potential that was trained on r²SCAN), at its own relaxed structure and not DFT's", "program": "UPET 0.3.1; MACE 0.3.16; ASE 3.30", "values": {"formation energy": -1.376}, "minus_measured": {"formation energy": 0.057}, "vCPU_hours": 0.34, "longest_run": "The learned potentials MACE-MPA-0, PET-MAD, PET-OMat and PET-OMATPES, relaxation in each (8 atoms): 48 s on 4 vCPUs (AMD EPYC)", "time_is_shared_with": ["PET-MAD", "PET-OMat", "MACE-MPA-0"]}], "the local density approximation": [{"method": "LDA", "program": "our DFT code", "notes": ["Its PAW files were made for PBE, and in tests two programs' LDA formation energies typically differed by 0.01 eV per atom, and by 0.02 in oxides."], "values": {"formation energy": -1.412}, "minus_measured": {"formation energy": 0.021}, "volume_above_measured_percent": -7.6, "vCPU_hours": 0.021, "longest_run": "Our DFT code, LDA single point (3 atoms, 6×6×6 k-mesh, spin-polarised): 4 s on 4 vCPUs (AMD EPYC)"}], "GGAs": [{"method": "BLYP", "program": "our DFT code", "values": {"formation energy": -1.372}, "minus_measured": {"formation energy": 0.061}, "volume_above_measured_percent": 3.4, "vCPU_hours": 0.021, "longest_run": "Our DFT code, BLYP single point (3 atoms, 6×6×6 k-mesh, spin-polarised): 4 s on 4 vCPUs (AMD EPYC)"}, {"method": "PBE", "program": "VASP 6.6.1", "values": {"formation energy": -1.2}, "minus_measured": {"formation energy": 0.233}, "volume_above_measured_percent": 2.5}, {"method": "PBE", "program": "our DFT code", "values": {"formation energy": -1.198}, "minus_measured": {"formation energy": 0.235}, "volume_above_measured_percent": 2.2, "vCPU_hours": 0.02, "longest_run": "Our DFT code, PBE relaxation (3 atoms, 6×6×6 k-mesh, 5 steps): 4 s on 4 vCPUs (Intel Xeon)"}, {"method": "PBEsol", "program": "our DFT code", "values": {"formation energy": -1.217}, "minus_measured": {"formation energy": 0.216}, "volume_above_measured_percent": -1.5, "vCPU_hours": 0.022, "longest_run": "Our DFT code, PBEsol relaxation (3 atoms, 6×6×6 k-mesh, 6 steps): 5 s on 4 vCPUs (AMD EPYC)"}, {"method": "PBEsol", "program": "VASP 6.6.1", "values": {"formation energy": -1.217}, "minus_measured": {"formation energy": 0.216}, "volume_above_measured_percent": -1.1}, {"method": "revPBE", "program": "our DFT code", "values": {"formation energy": -1.098}, "minus_measured": {"formation energy": 0.335}, "volume_above_measured_percent": 7.0, "vCPU_hours": 0.022, "longest_run": "Our DFT code, revPBE relaxation (3 atoms, 6×6×6 k-mesh, 6 steps): 5 s on 4 vCPUs (AMD EPYC)"}, {"method": "RPBE", "program": "our DFT code", "values": {"formation energy": -1.092}, "minus_measured": {"formation energy": 0.341}, "volume_above_measured_percent": 8.0, "vCPU_hours": 0.021, "longest_run": "Our DFT code, RPBE relaxation (3 atoms, 6×6×6 k-mesh, 6 steps): 5 s on 4 vCPUs (AMD EPYC)"}], "GGAs with dispersion forces": [{"method": "BEEF-vdW", "program": "VASP 6.6.1", "values": {"formation energy": -1.275}, "minus_measured": {"formation energy": 0.158}, "volume_above_measured_percent": 3.8}, {"method": "optB86b-vdW", "program": "VASP 6.6.1", "values": {"formation energy": -1.332}, "minus_measured": {"formation energy": 0.101}, "volume_above_measured_percent": -0.5}, {"method": "optB88-vdW", "program": "VASP 6.6.1", "values": {"formation energy": -1.427}, "minus_measured": {"formation energy": 0.006}, "volume_above_measured_percent": -0.9}, {"method": "PBE+D3", "program": "our DFT code", "values": {"formation energy": -1.325}, "minus_measured": {"formation energy": 0.108}, "volume_above_measured_percent": -3.3, "vCPU_hours": 0.021, "longest_run": "Our DFT code, PBE+D3 single point (3 atoms, 6×6×6 k-mesh, spin-polarised): 4 s on 4 vCPUs (AMD EPYC)"}, {"method": "rev-vdW-DF2", "program": "VASP 6.6.1", "values": {"formation energy": -1.327}, "minus_measured": {"formation energy": 0.106}, "volume_above_measured_percent": -0.2}, {"method": "revPBE+D3", "program": "our DFT code", "values": {"formation energy": -1.333}, "minus_measured": {"formation energy": 0.1}, "volume_above_measured_percent": -3.7, "vCPU_hours": 0.023, "longest_run": "Our DFT code, revPBE+D3 relaxation (3 atoms, 6×6×6 k-mesh, 4 steps): 5 s on 4 vCPUs (AMD EPYC)"}, {"method": "rVV10", "program": "VASP 6.6.1", "values": {"formation energy": -1.391}, "minus_measured": {"formation energy": 0.042}, "volume_above_measured_percent": 0.1}, {"method": "vdW-DF-cx", "program": "VASP 6.6.1", "values": {"formation energy": -1.253}, "minus_measured": {"formation energy": 0.18}, "volume_above_measured_percent": 1.5}, {"method": "vdW-DF2", "program": "VASP 6.6.1", "values": {"formation energy": -1.548}, "minus_measured": {"formation energy": -0.115}, "volume_above_measured_percent": 2.5}, {"method": "vdW-DF3-opt2", "program": "VASP 6.6.1", "values": {"formation energy": -1.348}, "minus_measured": {"formation energy": 0.085}, "volume_above_measured_percent": -1.2}, {"method": "BEEF-vdW, with its ensemble's spread", "program": "VASP 6.6.1", "relaxed_again_from": "r²SCAN", "uncertainty_of_the_calculation": {"formation energy": 0.25}, "values": {"formation energy": -1.275}, "minus_measured": {"formation energy": 0.158}}], "meta-GGAs": [{"method": "LAK", "program": "VASP 6.6.1", "values": {"formation energy": -1.418}, "minus_measured": {"formation energy": 0.015}, "volume_above_measured_percent": -4.2}, {"method": "MS2", "program": "VASP 6.6.1", "values": {"formation energy": -1.231}, "minus_measured": {"formation energy": 0.202}, "volume_above_measured_percent": -3.1}, {"method": "revTPSS", "program": "VASP 6.6.1", "notes": ["In our tests this functional took one or more elements, which it isn't run on, to energies that seem too low by over 0.1 eV per atom. A compound could do the same."], "values": {"formation energy": -1.201}, "minus_measured": {"formation energy": 0.232}, "volume_above_measured_percent": 0.5}, {"method": "r²SCAN", "program": "our DFT code", "values": {"formation energy": -1.356, "cohesive energy": 3.02}, "minus_measured": {"formation energy": 0.077, "cohesive energy": -0.02}, "volume_above_measured_percent": -2.8, "vCPU_hours": 0.023, "longest_run": "Our DFT code, r²SCAN single point (3 atoms, 6×6×6 k-mesh, spin-polarised): 5 s on 4 vCPUs (AMD EPYC)"}, {"method": "r²SCAN", "program": "VASP 6.6.1", "values": {"formation energy": -1.38, "cohesive energy": 3.03}, "minus_measured": {"formation energy": 0.053, "cohesive energy": -0.01}, "volume_above_measured_percent": -3.6}, {"method": "r²SCAN", "program": "ABINIT 10.8.3", "notes": ["With this program's PAW files, the formation energies of some oxides, nitrides and fluorides lay 0.04 to 0.07 eV per atom from another program's in tests."], "values": {"formation energy": -1.339}, "minus_measured": {"formation energy": 0.094}, "volume_above_measured_percent": -1.4}, {"method": "r²SCAN+D3", "program": "our DFT code", "values": {"formation energy": -1.423}, "minus_measured": {"formation energy": 0.01}, "volume_above_measured_percent": -5.2, "vCPU_hours": 0.027, "longest_run": "Our DFT code, r²SCAN+D3 relaxation (3 atoms, 6×6×6 k-mesh, 7 steps): 6 s on 4 vCPUs (AMD EPYC)"}, {"method": "r²SCAN+D4", "program": "our DFT code", "values": {"formation energy": -1.376}, "minus_measured": {"formation energy": 0.057}, "volume_above_measured_percent": -3.3, "vCPU_hours": 0.022, "longest_run": "Our DFT code, r²SCAN+D4 single point (3 atoms, 6×6×6 k-mesh, spin-polarised): 5 s on 4 vCPUs (AMD EPYC)"}, {"method": "r²SCAN+rVV10", "program": "our DFT code", "values": {"formation energy": -1.383, "cohesive energy": 3.09}, "minus_measured": {"formation energy": 0.05, "cohesive energy": 0.05}, "volume_above_measured_percent": -3.9, "vCPU_hours": 0.023, "longest_run": "Our DFT code, r²SCAN+rVV10 relaxation (3 atoms, 6×6×6 k-mesh, 4 steps): 5 s on 4 vCPUs (AMD EPYC)"}, {"method": "SCAN", "program": "VASP 6.6.1", "values": {"formation energy": -1.396}, "minus_measured": {"formation energy": 0.037}, "volume_above_measured_percent": -3.8}], "hybrid functionals": [{"method": "B3LYP", "program": "our DFT code", "values": {"formation energy": -1.407}, "minus_measured": {"formation energy": 0.026}, "volume_above_measured_percent": -1.0, "vCPU_hours": 0.12, "longest_run": "Our DFT code, B3LYP single point with band energies (3 atoms, 6×6×6 k-mesh, bands at 1 k-point): 11 s on 16 vCPUs (Intel Xeon)"}, {"method": "HSE06", "program": "our DFT code", "values": {"formation energy": -1.199}, "minus_measured": {"formation energy": 0.234}, "volume_above_measured_percent": -2.2, "vCPU_hours": 0.12, "longest_run": "Our DFT code, HSE06 relaxation (3 atoms, 5×5×5 k-mesh, 4 steps): 10 s on 16 vCPUs (Intel Xeon)"}, {"method": "HSE06", "program": "VASP 6.6.1", "values": {"formation energy": -1.196}, "minus_measured": {"formation energy": 0.237}, "volume_above_measured_percent": -1.7}, {"method": "HSE06+D3", "program": "our DFT code", "values": {"formation energy": -1.378}, "minus_measured": {"formation energy": 0.055}, "volume_above_measured_percent": -9.1, "vCPU_hours": 0.1, "longest_run": "Our DFT code, HSE06+D3 relaxation (3 atoms, 5×5×5 k-mesh, 5 steps): 10 s on 16 vCPUs (Intel Xeon)"}, {"method": "HSEsol", "program": "our DFT code", "values": {"formation energy": -1.235}, "minus_measured": {"formation energy": 0.198}, "volume_above_measured_percent": -4.8, "vCPU_hours": 0.12, "longest_run": "Our DFT code, HSEsol relaxation (3 atoms, 5×5×5 k-mesh, 4 steps): 17 s on 16 vCPUs (Intel Xeon)"}, {"method": "PBE0", "program": "our DFT code", "values": {"formation energy": -1.214}, "minus_measured": {"formation energy": 0.219}, "volume_above_measured_percent": -2.4, "vCPU_hours": 0.084, "longest_run": "Our DFT code, PBE0 single point with band energies (3 atoms, 6×6×6 k-mesh, bands at 1 k-point): 7 s on 16 vCPUs (Intel Xeon)"}, {"method": "r²SCAN0", "program": "our DFT code", "values": {"formation energy": -1.332}, "minus_measured": {"formation energy": 0.101}, "volume_above_measured_percent": -5.0, "vCPU_hours": 0.092, "longest_run": "Our DFT code, r²SCAN0 relaxation (3 atoms, 5×5×5 k-mesh, 4 steps): 10 s on 16 vCPUs (Intel Xeon)"}, {"method": "r²SCANh", "program": "our DFT code", "values": {"formation energy": -1.346}, "minus_measured": {"formation energy": 0.087}, "volume_above_measured_percent": -3.7, "vCPU_hours": 0.09, "longest_run": "Our DFT code, r²SCANh relaxation (3 atoms, 5×5×5 k-mesh, 4 steps): 9 s on 16 vCPUs (Intel Xeon)"}], "the RPA": [{"method": "RPA", "program": "VASP 6.6.1", "structure_from": "r²SCAN", "uncertainty_of_the_calculation": {"formation energy": 0.03, "cohesive energy": 0.05}, "notes": ["The RPA's orbitals, r²SCAN's and not PBEsol's, were chosen here partly because they matched measured energies and volumes slightly better, in tests that may have included this crystal.", "In our tests on seven salts of Na, the RPA's formation energies on r²SCAN's orbitals were lower in VASP than in a second program, by 0.02 to 0.04 eV per atom."], "values": {"formation energy": -1.43, "cohesive energy": 2.92}, "minus_measured": {"formation energy": 0.0, "cohesive energy": -0.12}}], "quantum Monte Carlo and coupled clusters": [{"method": "AFQMC", "program": "Our DFT code; VASP 6.6.1", "structure_from": "r²SCAN", "uncertainty_of_the_calculation": {"cohesive energy": 0.06}, "notes": ["Our DFT code calculated the energy by auxiliary-field quantum Monte Carlo (AFQMC) for the structure that r²SCAN relaxed, in a supercell of 12 atoms at one k-point, with a basis made from PBEsol's orbitals. VASP carried it to the infinite crystal by the random-phase approximation (RPA) on Hartree–Fock orbitals."], "values": {"cohesive energy": 3.06}, "minus_measured": {"cohesive energy": 0.02}}, {"method": "diffusion Monte Carlo", "program": "QMCPACK 4.4.0; Quantum ESPRESSO 7.5", "structure_from": "r²SCAN", "uncertainty_of_the_calculation": {"cohesive energy": 0.07}, "values": {"cohesive energy": 3.02}, "minus_measured": {"cohesive energy": -0.02}}]}, "without_a_value": [{"methods": ["AM05 in VASP"], "why": "It ran, and gave no value of this that we count. Its report says: Elemental O couldn't be calculated in AM05, so there is no formation energy."}, {"methods": ["r²SCAN-L in VASP"], "why": "Our set-up doesn't run it."}, {"methods": ["OFR2 in VASP"], "why": "Our set-up doesn't run it."}]}